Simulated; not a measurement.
{"formula": "CaH2", "space_group": "Pnma", "property": "cell", "units": {"volume": "Å³ per atom", "a": "Å", "b": "Å", "c": "Å"}, "notes": ["The measured volume is a single paper's, mostly at room temperature, and other papers' can differ from it by 1 or 2%.", "A calculated cell leaves out zero-point and thermal expansion, unless its method names them.", "The starting structure is a measured one from the Crystallography Open Database, with 12 atoms in the primitive cell.", "A method without structure_from relaxed the crystal itself. Its time sums all of its runs on this crystal, with any search of magnetic orders. A method with structure_from starts from that ground state, whose runs its time leaves out, and so does one with relaxed_again_from, which then relaxes the crystal by its own method. Runs on elements and free atoms, which many crystals share, are mostly left out too. Machines differ, so like runs' times can differ severalfold. K-points are counted before symmetry."], "measured": [{"quantity": "volume", "value": 12.25, "conditions": "at 150 K", "source": "Lang et al., Journal of the American Chemical Society, 2010; COD 4103660"}, {"quantity": "a", "value": 5.97, "conditions": "at 150 K", "source": "Lang et al., Journal of the American Chemical Society, 2010; COD 4103660"}, {"quantity": "b", "value": 3.602, "conditions": "at 150 K", "source": "Lang et al., Journal of the American Chemical Society, 2010; COD 4103660"}, {"quantity": "c", "value": 6.834, "conditions": "at 150 K", "source": "Lang et al., Journal of the American Chemical Society, 2010; COD 4103660"}], "calculated": {"learned potentials": [{"method": "MACE-MPA-0 (a learned potential that was trained on PBE), at its own relaxed structure and not DFT's", "program": "UPET 0.3.1; MACE 0.3.16; ASE 3.30", "calculation": "a look by learned potentials", "values": {"volume": 12.02}, "minus_measured": {"volume": -0.23}, "vCPU_hours": 0.23, "longest_run": "The learned potentials MACE-MPA-0, PET-MAD, PET-OMat and PET-OMATPES, relaxation in each (1 atom): 37 s on 4 vCPUs (AMD EPYC)", "time_is_shared_with": ["PET-MAD", "PET-OMATPES", "PET-OMat"]}, {"method": "PET-MAD (a learned potential that was trained on r²SCAN), at its own relaxed structure and not DFT's", "program": "UPET 0.3.1; MACE 0.3.16; ASE 3.30", "calculation": "a look by learned potentials", "values": {"volume": 11.79}, "minus_measured": {"volume": -0.46}, "vCPU_hours": 0.23, "longest_run": "The learned potentials MACE-MPA-0, PET-MAD, PET-OMat and PET-OMATPES, relaxation in each (1 atom): 37 s on 4 vCPUs (AMD EPYC)", "time_is_shared_with": ["PET-OMATPES", "PET-OMat", "MACE-MPA-0"]}, {"method": "PET-OMat (a learned potential that was trained on PBE), at its own relaxed structure and not DFT's", "program": "UPET 0.3.1; MACE 0.3.16; ASE 3.30", "calculation": "a look by learned potentials", "values": {"volume": 11.88}, "minus_measured": {"volume": -0.37}, "vCPU_hours": 0.23, "longest_run": "The learned potentials MACE-MPA-0, PET-MAD, PET-OMat and PET-OMATPES, relaxation in each (1 atom): 37 s on 4 vCPUs (AMD EPYC)", "time_is_shared_with": ["PET-MAD", "PET-OMATPES", "MACE-MPA-0"]}, {"method": "PET-OMATPES (a learned potential that was trained on r²SCAN), at its own relaxed structure and not DFT's", "program": "UPET 0.3.1; MACE 0.3.16; ASE 3.30", "calculation": "a look by learned potentials", "values": {"volume": 11.85}, "minus_measured": {"volume": -0.4}, "vCPU_hours": 0.23, "longest_run": "The learned potentials MACE-MPA-0, PET-MAD, PET-OMat and PET-OMATPES, relaxation in each (1 atom): 37 s on 4 vCPUs (AMD EPYC)", "time_is_shared_with": ["PET-MAD", "PET-OMat", "MACE-MPA-0"]}], "the local density approximation": [{"method": "LDA", "program": "our DFT code", "values": {"volume": 10.94, "a": 5.718, "b": 3.481, "c": 6.599}, "minus_measured": {"volume": -1.31, "a": -0.252, "b": -0.121, "c": -0.235}, "volume_above_measured_percent": -10.6, "vCPU_hours": 0.049, "longest_run": "Our DFT code, LDA single point with band energies (12 atoms, 72 k-points, bands at 106 k-points): 9 s on 4 vCPUs (Intel Xeon)"}], "GGAs": [{"method": "AM05", "program": "VASP 6.6.1", "values": {"volume": 11.54, "a": 5.83, "b": 3.543, "c": 6.701}, "minus_measured": {"volume": -0.71, "a": -0.14, "b": -0.059, "c": -0.133}, "volume_above_measured_percent": -5.8}, {"method": "BLYP", "program": "our DFT code", "values": {"volume": 12.21, "a": 5.968, "b": 3.593, "c": 6.832}, "minus_measured": {"volume": -0.04, "a": -0.002, "b": -0.009, "c": -0.002}, "volume_above_measured_percent": -0.3, "vCPU_hours": 0.05, "longest_run": "Our DFT code, BLYP single point with band energies (12 atoms, 60 k-points, bands at 103 k-points): 9 s on 4 vCPUs (Intel Xeon)"}, {"method": "PBE", "program": "VASP 6.6.1", "values": {"volume": 11.85, "a": 5.894, "b": 3.568, "c": 6.76}, "minus_measured": {"volume": -0.4, "a": -0.076, "b": -0.034, "c": -0.074}, "volume_above_measured_percent": -3.3}, {"method": "PBE", "program": "our DFT code", "values": {"volume": 11.88, "a": 5.901, "b": 3.571, "c": 6.766}, "minus_measured": {"volume": -0.37, "a": -0.069, "b": -0.031, "c": -0.068}, "volume_above_measured_percent": -3.0, "vCPU_hours": 0.053, "longest_run": "Our DFT code, PBE single point (12 atoms, 280 k-points): 9 s on 4 vCPUs (Intel Xeon)"}, {"method": "PBEsol", "program": "our DFT code", "values": {"volume": 11.4, "a": 5.805, "b": 3.53, "c": 6.679}, "minus_measured": {"volume": -0.85, "a": -0.165, "b": -0.072, "c": -0.155}, "volume_above_measured_percent": -6.9, "vCPU_hours": 0.041, "longest_run": "Our DFT code, PBEsol single point (12 atoms, 60 k-points, spin-polarised): 7 s on 4 vCPUs (Intel Xeon)"}, {"method": "PBEsol", "program": "VASP 6.6.1", "values": {"volume": 11.37, "a": 5.799, "b": 3.525, "c": 6.673}, "minus_measured": {"volume": -0.88, "a": -0.171, "b": -0.077, "c": -0.161}, "volume_above_measured_percent": -7.2}, {"method": "revPBE", "program": "our DFT code", "values": {"volume": 12.28, "a": 5.974, "b": 3.612, "c": 6.832}, "minus_measured": {"volume": 0.03, "a": 0.004, "b": 0.01, "c": -0.002}, "volume_above_measured_percent": 0.3, "vCPU_hours": 0.054, "longest_run": "Our DFT code, revPBE single point with band energies (12 atoms, 60 k-points, bands at 104 k-points): 10 s on 4 vCPUs (Intel Xeon)"}, {"method": "RPBE", "program": "our DFT code", "values": {"volume": 12.42, "a": 5.997, "b": 3.626, "c": 6.855}, "minus_measured": {"volume": 0.17, "a": 0.027, "b": 0.024, "c": 0.021}, "volume_above_measured_percent": 1.4, "vCPU_hours": 0.059, "longest_run": "Our DFT code, RPBE single point with band energies (12 atoms, 60 k-points, bands at 104 k-points): 11 s on 4 vCPUs (Intel Xeon)"}], "GGAs with dispersion forces": [{"method": "BEEF-vdW", "program": "VASP 6.6.1", "values": {"volume": 12.22, "a": 5.967, "b": 3.599, "c": 6.83}, "minus_measured": {"volume": -0.03, "a": -0.003, "b": -0.003, "c": -0.004}, "volume_above_measured_percent": -0.2}, {"method": "optB86b-vdW", "program": "VASP 6.6.1", "values": {"volume": 11.6, "a": 5.844, "b": 3.539, "c": 6.731}, "minus_measured": {"volume": -0.65, "a": -0.126, "b": -0.063, "c": -0.103}, "volume_above_measured_percent": -5.3}, {"method": "optB88-vdW", "program": "VASP 6.6.1", "values": {"volume": 11.63, "a": 5.854, "b": 3.536, "c": 6.74}, "minus_measured": {"volume": -0.62, "a": -0.116, "b": -0.066, "c": -0.094}, "volume_above_measured_percent": -5.1}, {"method": "PBE+D3", "program": "our DFT code", "values": {"volume": 11.35, "a": 5.795, "b": 3.519, "c": 6.678}, "minus_measured": {"volume": -0.9, "a": -0.175, "b": -0.083, "c": -0.156}, "volume_above_measured_percent": -7.3, "vCPU_hours": 0.046, "longest_run": "Our DFT code, PBE+D3 single point (12 atoms, 60 k-points, spin-polarised): 8 s on 4 vCPUs (Intel Xeon)"}, {"method": "rev-vdW-DF2", "program": "VASP 6.6.1", "values": {"volume": 11.62, "a": 5.85, "b": 3.539, "c": 6.733}, "minus_measured": {"volume": -0.63, "a": -0.12, "b": -0.063, "c": -0.101}, "volume_above_measured_percent": -5.1}, {"method": "revPBE+D3", "program": "our DFT code", "values": {"volume": 11.24, "a": 5.768, "b": 3.51, "c": 6.662}, "minus_measured": {"volume": -1.01, "a": -0.202, "b": -0.092, "c": -0.172}, "volume_above_measured_percent": -8.2, "vCPU_hours": 0.056, "longest_run": "Our DFT code, revPBE+D3 single point with band energies (12 atoms, 72 k-points, bands at 112 k-points): 9 s on 4 vCPUs (Intel Xeon)"}, {"method": "rVV10", "program": "VASP 6.6.1", "values": {"volume": 11.74, "a": 5.877, "b": 3.548, "c": 6.756}, "minus_measured": {"volume": -0.51, "a": -0.093, "b": -0.054, "c": -0.078}, "volume_above_measured_percent": -4.1}, {"method": "vdW-DF-cx", "program": "VASP 6.6.1", "values": {"volume": 11.56, "a": 5.833, "b": 3.539, "c": 6.719}, "minus_measured": {"volume": -0.69, "a": -0.137, "b": -0.063, "c": -0.115}, "volume_above_measured_percent": -5.6}, {"method": "vdW-DF2", "program": "VASP 6.6.1", "values": {"volume": 12.21, "a": 5.973, "b": 3.585, "c": 6.847}, "minus_measured": {"volume": -0.04, "a": 0.003, "b": -0.017, "c": 0.013}, "volume_above_measured_percent": -0.3}, {"method": "vdW-DF3-opt2", "program": "VASP 6.6.1", "values": {"volume": 11.52, "a": 5.832, "b": 3.529, "c": 6.717}, "minus_measured": {"volume": -0.73, "a": -0.138, "b": -0.073, "c": -0.117}, "volume_above_measured_percent": -5.9}], "meta-GGAs": [{"method": "LAK", "program": "VASP 6.6.1", "values": {"volume": 11.95, "a": 5.919, "b": 3.564, "c": 6.801}, "minus_measured": {"volume": -0.3, "a": -0.051, "b": -0.038, "c": -0.033}, "volume_above_measured_percent": -2.4}, {"method": "MS2", "program": "VASP 6.6.1", "values": {"volume": 11.78, "a": 5.884, "b": 3.557, "c": 6.757}, "minus_measured": {"volume": -0.47, "a": -0.086, "b": -0.045, "c": -0.077}, "volume_above_measured_percent": -3.8}, {"method": "OFR2", "program": "VASP 6.6.1", "values": {"volume": 11.5, "a": 5.834, "b": 3.527, "c": 6.704}, "minus_measured": {"volume": -0.75, "a": -0.136, "b": -0.075, "c": -0.13}, "volume_above_measured_percent": -6.1}, {"method": "revTPSS", "program": "VASP 6.6.1", "values": {"volume": 11.67, "a": 5.86, "b": 3.546, "c": 6.74}, "minus_measured": {"volume": -0.58, "a": -0.11, "b": -0.056, "c": -0.094}, "volume_above_measured_percent": -4.7}, {"method": "r²SCAN", "program": "our DFT code", "values": {"volume": 11.79, "a": 5.888, "b": 3.555, "c": 6.759}, "minus_measured": {"volume": -0.46, "a": -0.082, "b": -0.047, "c": -0.075}, "volume_above_measured_percent": -3.7, "vCPU_hours": 0.052, "longest_run": "Our DFT code, r²SCAN relaxation (12 atoms, 60 k-points, 5 steps): 10 s on 4 vCPUs (AMD EPYC)"}, {"method": "r²SCAN", "program": "VASP 6.6.1", "values": {"volume": 11.77, "a": 5.882, "b": 3.554, "c": 6.759}, "minus_measured": {"volume": -0.48, "a": -0.088, "b": -0.048, "c": -0.075}, "volume_above_measured_percent": -3.9}, {"method": "r²SCAN", "program": "ABINIT 10.8.3", "values": {"volume": 11.79, "a": 5.885, "b": 3.555, "c": 6.762}, "minus_measured": {"volume": -0.46, "a": -0.085, "b": -0.047, "c": -0.072}, "volume_above_measured_percent": -3.7}, {"method": "r²SCAN+D3", "program": "our DFT code", "values": {"volume": 11.53, "a": 5.838, "b": 3.53, "c": 6.717}, "minus_measured": {"volume": -0.72, "a": -0.132, "b": -0.072, "c": -0.117}, "volume_above_measured_percent": -5.8, "vCPU_hours": 0.058, "longest_run": "Our DFT code, r²SCAN+D3 single point with band energies (12 atoms, 60 k-points, bands at 100 k-points): 12 s on 4 vCPUs (Intel Xeon)"}, {"method": "r²SCAN+D4", "program": "our DFT code", "values": {"volume": 11.67, "a": 5.866, "b": 3.544, "c": 6.736}, "minus_measured": {"volume": -0.58, "a": -0.104, "b": -0.058, "c": -0.098}, "volume_above_measured_percent": -4.7, "vCPU_hours": 0.053, "longest_run": "Our DFT code, r²SCAN+D4 single point with band energies (12 atoms, 60 k-points, bands at 100 k-points): 11 s on 4 vCPUs (Intel Xeon)"}, {"method": "r²SCAN+rVV10", "program": "our DFT code", "values": {"volume": 11.67, "a": 5.864, "b": 3.543, "c": 6.741}, "minus_measured": {"volume": -0.58, "a": -0.106, "b": -0.059, "c": -0.093}, "volume_above_measured_percent": -4.7, "vCPU_hours": 0.071, "longest_run": "Our DFT code, r²SCAN+rVV10 single point (12 atoms, 280 k-points): 10 s on 4 vCPUs (Intel Xeon)"}, {"method": "SCAN", "program": "VASP 6.6.1", "values": {"volume": 11.69, "a": 5.868, "b": 3.546, "c": 6.742}, "minus_measured": {"volume": -0.56, "a": -0.102, "b": -0.056, "c": -0.092}, "volume_above_measured_percent": -4.5}], "hybrid functionals": [{"method": "B3LYP", "program": "our DFT code", "values": {"volume": 12.07, "a": 5.95, "b": 3.577, "c": 6.802}, "minus_measured": {"volume": -0.18, "a": -0.02, "b": -0.025, "c": -0.032}, "volume_above_measured_percent": -1.5, "vCPU_hours": 0.24, "longest_run": "Our DFT code, B3LYP relaxation (12 atoms, 45 k-points, 5 steps): 25 s on 16 vCPUs (Intel Xeon)"}, {"method": "HSE06", "program": "our DFT code", "values": {"volume": 11.84, "a": 5.899, "b": 3.567, "c": 6.755}, "minus_measured": {"volume": -0.41, "a": -0.071, "b": -0.035, "c": -0.079}, "volume_above_measured_percent": -3.3, "vCPU_hours": 0.24, "longest_run": "Our DFT code, HSE06 relaxation (12 atoms, 45 k-points, 4 steps): 23 s on 16 vCPUs (Intel Xeon)"}, {"method": "HSE06", "program": "VASP 6.6.1", "values": {"volume": 11.83, "a": 5.894, "b": 3.565, "c": 6.755}, "minus_measured": {"volume": -0.42, "a": -0.076, "b": -0.037, "c": -0.079}, "volume_above_measured_percent": -3.4}, {"method": "HSE06+D3", "program": "our DFT code", "values": {"volume": 11.2, "a": 5.772, "b": 3.506, "c": 6.638}, "minus_measured": {"volume": -1.05, "a": -0.198, "b": -0.096, "c": -0.196}, "volume_above_measured_percent": -8.6, "vCPU_hours": 0.31, "longest_run": "Our DFT code, HSE06+D3 relaxation (12 atoms, 45 k-points, 6 steps): 36 s on 16 vCPUs (Intel Xeon)"}, {"method": "HSEsol", "program": "our DFT code", "values": {"volume": 11.51, "a": 5.834, "b": 3.534, "c": 6.698}, "minus_measured": {"volume": -0.74, "a": -0.136, "b": -0.068, "c": -0.136}, "volume_above_measured_percent": -6.0, "vCPU_hours": 0.51, "longest_run": "Our DFT code, HSEsol relaxation (12 atoms, 45 k-points, 6 steps): 65 s on 16 vCPUs (Intel Xeon)"}, {"method": "PBE0", "program": "our DFT code", "values": {"volume": 11.84, "a": 5.896, "b": 3.566, "c": 6.757}, "minus_measured": {"volume": -0.41, "a": -0.074, "b": -0.036, "c": -0.077}, "volume_above_measured_percent": -3.3, "vCPU_hours": 0.24, "longest_run": "Our DFT code, PBE0 relaxation (12 atoms, 45 k-points, 4 steps): 24 s on 16 vCPUs (Intel Xeon)"}, {"method": "r²SCAN0", "program": "our DFT code", "values": {"volume": 11.79, "a": 5.889, "b": 3.555, "c": 6.759}, "minus_measured": {"volume": -0.46, "a": -0.081, "b": -0.047, "c": -0.075}, "volume_above_measured_percent": -3.7, "vCPU_hours": 0.22, "longest_run": "Our DFT code, r²SCAN0 relaxation (12 atoms, 45 k-points, 3 steps): 17 s on 16 vCPUs (Intel Xeon)"}, {"method": "r²SCANh", "program": "our DFT code", "values": {"volume": 11.79, "a": 5.888, "b": 3.555, "c": 6.759}, "minus_measured": {"volume": -0.46, "a": -0.082, "b": -0.047, "c": -0.075}, "volume_above_measured_percent": -3.7, "vCPU_hours": 0.17, "longest_run": "Our DFT code, r²SCANh relaxation (12 atoms, 45 k-points, 2 steps): 12 s on 16 vCPUs (AMD EPYC)"}]}, "without_a_value": [{"methods": ["r²SCAN-L in VASP"], "why": "Our set-up doesn't run it."}]}